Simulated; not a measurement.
{"formula": "Al2O3", "space_group": "R-3c", "property": "permittivity and refractive index", "units": {}, "notes": ["A static permittivity can change greatly with temperature where a phonon is soft.", "An index that is measured with visible or near-infrared light lies above its long-wavelength limit, and the more so the nearer the light is to the gap.", "The starting structure is a measured one from the Crystallography Open Database, with 10 atoms in the primitive cell.", "A method without structure_from relaxed the crystal itself. Its time sums all of its runs on this crystal, with any search of magnetic orders. A method with structure_from starts from that ground state, whose runs its time leaves out, and so does one with relaxed_again_from, which then relaxes the crystal by its own method. Runs on elements and free atoms, which many crystals share, are mostly left out too. Machines differ, so like runs' times can differ severalfold. K-points are counted before symmetry."], "measured": [{"quantity": "static permittivity along c", "value": 11.59, "conditions": "along c, at 300 K, by the method of substitution, on a single crystal", "source": "Fontanella et al., Journal of Applied Physics, 1974"}, {"quantity": "static permittivity in the basal plane", "value": 9.39, "conditions": "in the basal plane, at 300 K, by the method of substitution, on a single crystal", "source": "Fontanella et al., Journal of Applied Physics, 1974"}, {"quantity": "electronic permittivity along c", "value": 3.04, "conditions": "along c, at room temperature, by spectroscopic ellipsometry, on a single crystal", "source": "Hilfiker et al., arXiv:2101.06595, 2021"}, {"quantity": "electronic permittivity in the basal plane", "value": 3.07, "conditions": "in the basal plane, at room temperature, by spectroscopic ellipsometry, on a single crystal", "source": "Hilfiker et al., arXiv:2101.06595, 2021"}, {"quantity": "refractive index along c", "value": 1.753, "conditions": "for light polarised along c, in the long-wavelength limit, without the lattice's share, from the high-frequency dielectric constant", "source": "assessed by Stokey et al., Applied Physics Letters, 2022"}, {"quantity": "refractive index in the basal plane", "value": 1.754, "conditions": "for light polarised in the basal plane, in the long-wavelength limit, without the lattice's share, from the high-frequency dielectric constant", "source": "assessed by Stokey et al., Applied Physics Letters, 2022"}], "calculated": {"the local density approximation": [{"method": "LDA", "program": "our DFT code", "structure_from": "LDA", "calculation": "the dielectric response", "qualified_as": {"refractive index along c": "of the electrons alone, at long wavelengths", "refractive index in the basal plane": "of the electrons alone, at long wavelengths"}, "values": {"static permittivity along c": 11.3, "static permittivity in the basal plane": 9.37, "electronic permittivity along c": 3.21, "electronic permittivity in the basal plane": 3.25, "refractive index along c": 1.79, "refractive index in the basal plane": 1.8}, "minus_measured": {"static permittivity along c": -0.3, "static permittivity in the basal plane": -0.02, "electronic permittivity along c": 0.17, "electronic permittivity in the basal plane": 0.18, "refractive index along c": 0.04, "refractive index in the basal plane": 0.05}, "vCPU_hours": 0.13, "longest_run": "Our DFT code, LDA DFPT Γ-point phonons, permittivity and Born charges with their ground state (10 atoms, 5×5×5 k-mesh, 6×6×6 k-mesh for the field's response in a reduced basis): 2.0 min on 4 vCPUs (Intel Xeon)"}], "GGAs": [{"method": "BLYP", "program": "our DFT code", "structure_from": "BLYP", "calculation": "the dielectric response", "qualified_as": {"refractive index along c": "of the electrons alone, at long wavelengths", "refractive index in the basal plane": "of the electrons alone, at long wavelengths"}, "values": {"static permittivity along c": 13.4, "static permittivity in the basal plane": 10.6, "electronic permittivity along c": 3.18, "electronic permittivity in the basal plane": 3.21, "refractive index along c": 1.78, "refractive index in the basal plane": 1.79}, "minus_measured": {"static permittivity along c": 1.8, "static permittivity in the basal plane": 1.2, "electronic permittivity along c": 0.14, "electronic permittivity in the basal plane": 0.14, "refractive index along c": 0.03, "refractive index in the basal plane": 0.04}, "vCPU_hours": 0.19, "longest_run": "Our DFT code, BLYP DFPT Γ-point phonons, permittivity and Born charges with their ground state (10 atoms, 100 k-points, 144-point k-mesh for the field's response in a reduced basis): 2.9 min on 4 vCPUs (Intel Xeon)"}, {"method": "PBE", "program": "our DFT code", "structure_from": "PBE", "calculation": "the dielectric response", "qualified_as": {"refractive index along c": "of the electrons alone, at long wavelengths", "refractive index in the basal plane": "of the electrons alone, at long wavelengths"}, "values": {"static permittivity along c": 12.5, "static permittivity in the basal plane": 10.2, "electronic permittivity along c": 3.25, "electronic permittivity in the basal plane": 3.29, "refractive index along c": 1.8, "refractive index in the basal plane": 1.81}, "minus_measured": {"static permittivity along c": 0.9, "static permittivity in the basal plane": 0.8, "electronic permittivity along c": 0.21, "electronic permittivity in the basal plane": 0.22, "refractive index along c": 0.05, "refractive index in the basal plane": 0.06}, "vCPU_hours": 0.18, "longest_run": "Our DFT code, PBE DFPT Γ-point phonons, permittivity and Born charges with their ground state (10 atoms, 100 k-points, 144-point k-mesh for the field's response in a reduced basis): 2.7 min on 4 vCPUs (Intel Xeon)"}, {"method": "PBEsol", "program": "our DFT code", "structure_from": "PBEsol", "calculation": "the dielectric response", "qualified_as": {"refractive index along c": "of the electrons alone, at long wavelengths", "refractive index in the basal plane": "of the electrons alone, at long wavelengths"}, "values": {"static permittivity along c": 11.8, "static permittivity in the basal plane": 9.71, "electronic permittivity along c": 3.26, "electronic permittivity in the basal plane": 3.3, "refractive index along c": 1.8, "refractive index in the basal plane": 1.82}, "minus_measured": {"static permittivity along c": 0.2, "static permittivity in the basal plane": 0.32, "electronic permittivity along c": 0.22, "electronic permittivity in the basal plane": 0.23, "refractive index along c": 0.05, "refractive index in the basal plane": 0.07}, "vCPU_hours": 0.084, "longest_run": "Our DFT code, PBEsol DFPT Γ-point phonons, permittivity and Born charges with their ground state (10 atoms, 100 k-points, 144-point k-mesh for the field's response in a reduced basis): 76 s on 4 vCPUs (Intel Xeon)"}, {"method": "PBEsol", "program": "our DFT code", "structure_from": "r²SCAN", "calculation": "the electrons' response", "qualified_as": {"electronic permittivity along c": "on the structure from r²SCAN", "electronic permittivity in the basal plane": "on the structure from r²SCAN", "refractive index along c": "on the structure from r²SCAN, of the electrons alone, at long wavelengths", "refractive index in the basal plane": "on the structure from r²SCAN, of the electrons alone, at long wavelengths"}, "values": {"electronic permittivity along c": 3.25, "electronic permittivity in the basal plane": 3.28, "refractive index along c": 1.8, "refractive index in the basal plane": 1.81}, "minus_measured": {"electronic permittivity along c": 0.21, "electronic permittivity in the basal plane": 0.21, "refractive index along c": 0.05, "refractive index in the basal plane": 0.06}, "vCPU_hours": 0.073, "longest_run": "Our DFT code, PBEsol DFPT permittivity and Born charges with their ground state (10 atoms, 100 k-points, 144-point k-mesh for the field's response in a reduced basis): 65 s on 4 vCPUs (Intel Xeon)"}, {"method": "revPBE", "program": "our DFT code", "structure_from": "revPBE", "calculation": "the dielectric response", "qualified_as": {"refractive index along c": "of the electrons alone, at long wavelengths", "refractive index in the basal plane": "of the electrons alone, at long wavelengths"}, "values": {"static permittivity along c": 12.9, "static permittivity in the basal plane": 10.4, "electronic permittivity along c": 3.26, "electronic permittivity in the basal plane": 3.29, "refractive index along c": 1.81, "refractive index in the basal plane": 1.81}, "minus_measured": {"static permittivity along c": 1.3, "static permittivity in the basal plane": 1.0, "electronic permittivity along c": 0.22, "electronic permittivity in the basal plane": 0.22, "refractive index along c": 0.06, "refractive index in the basal plane": 0.06}, "vCPU_hours": 0.098, "longest_run": "Our DFT code, revPBE DFPT Γ-point phonons, permittivity and Born charges with their ground state (10 atoms, 100 k-points, 144-point k-mesh for the field's response in a reduced basis): 88 s on 4 vCPUs (Intel Xeon)"}, {"method": "RPBE", "program": "our DFT code", "structure_from": "RPBE", "calculation": "the dielectric response", "qualified_as": {"refractive index along c": "of the electrons alone, at long wavelengths", "refractive index in the basal plane": "of the electrons alone, at long wavelengths"}, "values": {"static permittivity along c": 13.1, "static permittivity in the basal plane": 10.5, "electronic permittivity along c": 3.26, "electronic permittivity in the basal plane": 3.29, "refractive index along c": 1.81, "refractive index in the basal plane": 1.82}, "minus_measured": {"static permittivity along c": 1.5, "static permittivity in the basal plane": 1.1, "electronic permittivity along c": 0.22, "electronic permittivity in the basal plane": 0.22, "refractive index along c": 0.06, "refractive index in the basal plane": 0.07}, "vCPU_hours": 0.2, "longest_run": "Our DFT code, RPBE DFPT Γ-point phonons, permittivity and Born charges with their ground state (10 atoms, 100 k-points, 144-point k-mesh for the field's response in a reduced basis): 3.0 min on 4 vCPUs (Intel Xeon)"}], "GGAs with dispersion forces": [{"method": "PBE+D3", "program": "our DFT code", "structure_from": "PBE+D3", "calculation": "the dielectric response", "qualified_as": {"refractive index along c": "of the electrons alone, at long wavelengths", "refractive index in the basal plane": "of the electrons alone, at long wavelengths"}, "values": {"static permittivity along c": 11.9, "static permittivity in the basal plane": 9.74, "electronic permittivity along c": 3.23, "electronic permittivity in the basal plane": 3.26, "refractive index along c": 1.8, "refractive index in the basal plane": 1.81}, "minus_measured": {"static permittivity along c": 0.3, "static permittivity in the basal plane": 0.35, "electronic permittivity along c": 0.19, "electronic permittivity in the basal plane": 0.19, "refractive index along c": 0.05, "refractive index in the basal plane": 0.06}, "vCPU_hours": 0.18, "longest_run": "Our DFT code, PBE+D3 DFPT Γ-point phonons, permittivity and Born charges with their ground state (10 atoms, 100 k-points, 144-point k-mesh for the field's response in a reduced basis): 2.8 min on 4 vCPUs (Intel Xeon)"}, {"method": "revPBE+D3", "program": "our DFT code", "structure_from": "revPBE+D3", "calculation": "the dielectric response", "qualified_as": {"refractive index along c": "of the electrons alone, at long wavelengths", "refractive index in the basal plane": "of the electrons alone, at long wavelengths"}, "values": {"static permittivity along c": 11.7, "static permittivity in the basal plane": 9.56, "electronic permittivity along c": 3.21, "electronic permittivity in the basal plane": 3.25, "refractive index along c": 1.79, "refractive index in the basal plane": 1.8}, "minus_measured": {"static permittivity along c": 0.1, "static permittivity in the basal plane": 0.17, "electronic permittivity along c": 0.17, "electronic permittivity in the basal plane": 0.18, "refractive index along c": 0.04, "refractive index in the basal plane": 0.05}, "vCPU_hours": 0.094, "longest_run": "Our DFT code, revPBE+D3 DFPT Γ-point phonons, permittivity and Born charges with their ground state (10 atoms, 100 k-points, 144-point k-mesh for the field's response in a reduced basis): 85 s on 4 vCPUs (Intel Xeon)"}], "meta-GGAs": [{"method": "r²SCAN", "program": "our DFT code", "structure_from": "r²SCAN", "calculation": "the dielectric response", "qualified_as": {"refractive index along c": "of the electrons alone, at long wavelengths", "refractive index in the basal plane": "of the electrons alone, at long wavelengths"}, "values": {"static permittivity along c": 11.3, "static permittivity in the basal plane": 9.28, "electronic permittivity along c": 3.04, "electronic permittivity in the basal plane": 3.07, "refractive index along c": 1.74, "refractive index in the basal plane": 1.75}, "minus_measured": {"static permittivity along c": -0.3, "static permittivity in the basal plane": -0.11, "electronic permittivity along c": 0.0, "electronic permittivity in the basal plane": 0.0, "refractive index along c": -0.01, "refractive index in the basal plane": 0.0}, "vCPU_hours": 0.4, "longest_run": "Our DFT code, r²SCAN DFPT Γ-point phonons, permittivity and Born charges with their ground state (10 atoms, 100 k-points, 144-point k-mesh for the field's response in a reduced basis): 91 s on 16 vCPUs (Intel Xeon)"}, {"method": "r²SCAN", "program": "VASP 6.6.1", "structure_from": "r²SCAN", "calculation": "the dielectric response", "qualified_as": {"refractive index along c": "of the electrons alone, at long wavelengths", "refractive index in the basal plane": "of the electrons alone, at long wavelengths"}, "notes": ["VASP calculated the response to a field from finite fields, and the vibrations at Γ from displacements in r²SCAN, for the crystal as our DFT code relaxed it."], "values": {"static permittivity along c": 11.1, "static permittivity in the basal plane": 9.15, "electronic permittivity along c": 3.03, "electronic permittivity in the basal plane": 3.06, "refractive index along c": 1.74, "refractive index in the basal plane": 1.75}, "minus_measured": {"static permittivity along c": -0.5, "static permittivity in the basal plane": -0.24, "electronic permittivity along c": -0.01, "electronic permittivity in the basal plane": -0.01, "refractive index along c": -0.01, "refractive index in the basal plane": 0.0}}, {"method": "r²SCAN", "program": "our DFT code", "structure_from": "r²SCAN+rVV10", "calculation": "the dielectric response", "qualified_as": {"refractive index along c": "of the electrons alone, at long wavelengths", "refractive index in the basal plane": "of the electrons alone, at long wavelengths"}, "values": {"electronic permittivity along c": 3.03, "electronic permittivity in the basal plane": 3.06, "refractive index along c": 1.74, "refractive index in the basal plane": 1.75}, "minus_measured": {"electronic permittivity along c": -0.01, "electronic permittivity in the basal plane": -0.01, "refractive index along c": -0.01, "refractive index in the basal plane": 0.0}, "vCPU_hours": 1.4, "longest_run": "Our DFT code, r²SCAN+rVV10 finite-difference Γ-point phonons with their ground state (10 atoms, 100 k-points): 4.3 min on 16 vCPUs (Intel Xeon)", "time_is_shared_with": ["r²SCAN+rVV10"]}, {"method": "r²SCAN", "program": "our DFT code", "structure_from": "r²SCAN+D4", "calculation": "the dielectric response", "qualified_as": {"refractive index along c": "of the electrons alone, at long wavelengths", "refractive index in the basal plane": "of the electrons alone, at long wavelengths"}, "values": {"electronic permittivity along c": 3.03, "electronic permittivity in the basal plane": 3.06, "refractive index along c": 1.74, "refractive index in the basal plane": 1.75}, "minus_measured": {"electronic permittivity along c": -0.01, "electronic permittivity in the basal plane": -0.01, "refractive index along c": -0.01, "refractive index in the basal plane": 0.0}, "vCPU_hours": 0.23, "longest_run": "Our DFT code, r²SCAN DFPT permittivity and Born charges with their ground state (10 atoms, 100 k-points): 49 s on 4 vCPUs (Intel Xeon)", "time_is_shared_with": ["r²SCAN+D4"]}, {"method": "r²SCAN with independent particles and r²SCAN's gap", "program": "our DFT code", "structure_from": "r²SCAN", "calculation": "an absorption spectrum", "qualified_as": {"electronic permittivity": "a mean over directions"}, "values": {"electronic permittivity": 3.04}, "vCPU_hours": 0.61, "longest_run": "Our DFT code, r²SCAN single point with independent-particle optics (10 atoms, 6×6×6 k-mesh, 26 empty bands): 9.1 min on 4 vCPUs (Intel Xeon)", "time_is_shared_with": ["r²SCAN with independent particles and r²SCAN's gap, at 589 nm", "r²SCAN with independent particles and r²SCAN's gap, at long wavelengths"]}, {"method": "r²SCAN with independent particles and r²SCAN's gap, at 589 nm", "program": "our DFT code", "structure_from": "r²SCAN", "calculation": "an absorption spectrum", "qualified_as": {"refractive index": "a mean over directions; not at the measured wavelength"}, "values": {"refractive index": 1.76}, "vCPU_hours": 0.61, "longest_run": "Our DFT code, r²SCAN single point with independent-particle optics (10 atoms, 6×6×6 k-mesh, 26 empty bands): 9.1 min on 4 vCPUs (Intel Xeon)", "time_is_shared_with": ["r²SCAN with independent particles and r²SCAN's gap", "r²SCAN with independent particles and r²SCAN's gap, at long wavelengths"]}, {"method": "r²SCAN with independent particles and r²SCAN's gap, at long wavelengths", "program": "our DFT code", "structure_from": "r²SCAN", "calculation": "an absorption spectrum", "qualified_as": {"refractive index": "a mean over directions"}, "values": {"refractive index": 1.74}, "vCPU_hours": 0.61, "longest_run": "Our DFT code, r²SCAN single point with independent-particle optics (10 atoms, 6×6×6 k-mesh, 26 empty bands): 9.1 min on 4 vCPUs (Intel Xeon)", "time_is_shared_with": ["r²SCAN with independent particles and r²SCAN's gap", "r²SCAN with independent particles and r²SCAN's gap, at 589 nm"]}, {"method": "r²SCAN+D3", "program": "our DFT code", "structure_from": "r²SCAN+D3", "calculation": "the dielectric response", "qualified_as": {"refractive index along c": "of the electrons alone, at long wavelengths", "refractive index in the basal plane": "of the electrons alone, at long wavelengths"}, "values": {"static permittivity along c": 11.0, "static permittivity in the basal plane": 9.11, "electronic permittivity along c": 3.03, "electronic permittivity in the basal plane": 3.06, "refractive index along c": 1.74, "refractive index in the basal plane": 1.75}, "minus_measured": {"static permittivity along c": -0.6, "static permittivity in the basal plane": -0.28, "electronic permittivity along c": -0.01, "electronic permittivity in the basal plane": -0.01, "refractive index along c": -0.01, "refractive index in the basal plane": 0.0}, "vCPU_hours": 0.084, "longest_run": "Our DFT code, r²SCAN+D3 DFPT Γ-point phonons, permittivity and Born charges with their ground state (10 atoms, 100 k-points): 19 s on 16 vCPUs (Intel Xeon)"}, {"method": "r²SCAN+D4", "program": "our DFT code", "structure_from": "r²SCAN+D4", "calculation": "the dielectric response", "values": {"static permittivity along c": 11.1, "static permittivity in the basal plane": 9.14}, "minus_measured": {"static permittivity along c": -0.5, "static permittivity in the basal plane": -0.25}, "vCPU_hours": 0.23, "longest_run": "Our DFT code, r²SCAN DFPT permittivity and Born charges with their ground state (10 atoms, 100 k-points): 49 s on 4 vCPUs (Intel Xeon)", "time_is_shared_with": ["r²SCAN"]}, {"method": "r²SCAN+rVV10", "program": "our DFT code", "structure_from": "r²SCAN+rVV10", "calculation": "the dielectric response", "values": {"static permittivity along c": 11.1, "static permittivity in the basal plane": 9.16}, "minus_measured": {"static permittivity along c": -0.5, "static permittivity in the basal plane": -0.23}, "vCPU_hours": 1.4, "longest_run": "Our DFT code, r²SCAN+rVV10 finite-difference Γ-point phonons with their ground state (10 atoms, 100 k-points): 4.3 min on 16 vCPUs (Intel Xeon)", "time_is_shared_with": ["r²SCAN"]}], "hybrid functionals": [{"method": "B3LYP", "program": "our DFT code", "structure_from": "B3LYP", "calculation": "the dielectric response", "qualified_as": {"refractive index along c": "of the electrons alone, at long wavelengths", "refractive index in the basal plane": "of the electrons alone, at long wavelengths"}, "values": {"static permittivity along c": 12.2, "static permittivity in the basal plane": 9.79, "electronic permittivity along c": 2.99, "electronic permittivity in the basal plane": 3.01, "refractive index along c": 1.73, "refractive index in the basal plane": 1.73}, "minus_measured": {"static permittivity along c": 0.6, "static permittivity in the basal plane": 0.4, "electronic permittivity along c": -0.05, "electronic permittivity in the basal plane": -0.06, "refractive index along c": -0.02, "refractive index in the basal plane": -0.02}, "vCPU_hours": 1.0, "longest_run": "Our DFT code, B3LYP DFPT Γ-point phonons with their ground state (10 atoms, 100 k-points): 2.5 min on 16 vCPUs (Intel Xeon)"}, {"method": "HSE06", "program": "our DFT code", "structure_from": "HSE06", "calculation": "the dielectric response", "qualified_as": {"refractive index along c": "of the electrons alone, at long wavelengths", "refractive index in the basal plane": "of the electrons alone, at long wavelengths"}, "values": {"static permittivity along c": 11.4, "static permittivity in the basal plane": 9.32, "electronic permittivity along c": 3.03, "electronic permittivity in the basal plane": 3.05, "refractive index along c": 1.74, "refractive index in the basal plane": 1.75}, "minus_measured": {"static permittivity along c": -0.2, "static permittivity in the basal plane": -0.07, "electronic permittivity along c": -0.01, "electronic permittivity in the basal plane": -0.02, "refractive index along c": -0.01, "refractive index in the basal plane": 0.0}, "vCPU_hours": 6.2, "longest_run": "Our DFT code, HSE06 DFPT Γ-point phonons with their ground state (10 atoms, 100 k-points): 19 min on 16 vCPUs (Intel Xeon)"}, {"method": "HSE06", "program": "our DFT code", "structure_from": "r²SCAN", "calculation": "the electrons' response", "qualified_as": {"electronic permittivity along c": "on the structure from r²SCAN", "electronic permittivity in the basal plane": "on the structure from r²SCAN", "refractive index along c": "on the structure from r²SCAN, of the electrons alone, at long wavelengths", "refractive index in the basal plane": "on the structure from r²SCAN, of the electrons alone, at long wavelengths"}, "values": {"electronic permittivity along c": 3.03, "electronic permittivity in the basal plane": 3.05, "refractive index along c": 1.74, "refractive index in the basal plane": 1.75}, "minus_measured": {"electronic permittivity along c": -0.01, "electronic permittivity in the basal plane": -0.02, "refractive index along c": -0.01, "refractive index in the basal plane": 0.0}, "vCPU_hours": 0.42, "longest_run": "Our DFT code, HSE06 DFPT permittivity and Born charges with their ground state (10 atoms, 3×3×3 k-mesh, 4×4×4 k-mesh for the field's response in a reduced basis, 3×3×3 k-mesh for the exact exchange in that response): 92 s on 16 vCPUs (Intel Xeon)"}, {"method": "HSE06+D3", "program": "our DFT code", "structure_from": "HSE06+D3", "calculation": "the dielectric response", "qualified_as": {"refractive index along c": "of the electrons alone, at long wavelengths", "refractive index in the basal plane": "of the electrons alone, at long wavelengths"}, "values": {"static permittivity along c": 10.8, "static permittivity in the basal plane": 8.91, "electronic permittivity along c": 3.01, "electronic permittivity in the basal plane": 3.04, "refractive index along c": 1.73, "refractive index in the basal plane": 1.74}, "minus_measured": {"static permittivity along c": -0.8, "static permittivity in the basal plane": -0.48, "electronic permittivity along c": -0.03, "electronic permittivity in the basal plane": -0.03, "refractive index along c": -0.02, "refractive index in the basal plane": -0.01}, "vCPU_hours": 2.1, "longest_run": "Our DFT code, HSE06+D3 DFPT Γ-point phonons with their ground state (10 atoms, 5×5×5 k-mesh): 6.2 min on 16 vCPUs (Intel Xeon)"}, {"method": "HSEsol", "program": "our DFT code", "structure_from": "HSEsol", "calculation": "the dielectric response", "qualified_as": {"refractive index along c": "of the electrons alone, at long wavelengths", "refractive index in the basal plane": "of the electrons alone, at long wavelengths"}, "values": {"static permittivity along c": 11.0, "static permittivity in the basal plane": 9.08, "electronic permittivity along c": 3.03, "electronic permittivity in the basal plane": 3.06, "refractive index along c": 1.74, "refractive index in the basal plane": 1.75}, "minus_measured": {"static permittivity along c": -0.6, "static permittivity in the basal plane": -0.31, "electronic permittivity along c": -0.01, "electronic permittivity in the basal plane": -0.01, "refractive index along c": -0.01, "refractive index in the basal plane": 0.0}, "vCPU_hours": 1.3, "longest_run": "Our DFT code, HSEsol DFPT Γ-point phonons with their ground state (10 atoms, 5×5×5 k-mesh): 3.5 min on 16 vCPUs (Intel Xeon)"}, {"method": "PBE0", "program": "our DFT code", "structure_from": "PBE0", "calculation": "the dielectric response", "qualified_as": {"refractive index along c": "of the electrons alone, at long wavelengths", "refractive index in the basal plane": "of the electrons alone, at long wavelengths"}, "values": {"static permittivity along c": 11.4, "static permittivity in the basal plane": 9.34, "electronic permittivity along c": 3.02, "electronic permittivity in the basal plane": 3.04, "refractive index along c": 1.74, "refractive index in the basal plane": 1.74}, "minus_measured": {"static permittivity along c": -0.2, "static permittivity in the basal plane": -0.05, "electronic permittivity along c": -0.02, "electronic permittivity in the basal plane": -0.03, "refractive index along c": -0.01, "refractive index in the basal plane": -0.01}, "vCPU_hours": 0.66, "longest_run": "Our DFT code, PBE0 DFPT Γ-point phonons with their ground state (10 atoms, 100 k-points): 2.1 min on 16 vCPUs (Intel Xeon)"}, {"method": "r²SCAN with independent particles and HSE06's gap", "program": "our DFT code", "structure_from": "r²SCAN", "calculation": "an absorption spectrum", "qualified_as": {"electronic permittivity": "a mean over directions"}, "values": {"electronic permittivity": 2.92}, "vCPU_hours": 0.28, "longest_run": "Our DFT code, r²SCAN single point with independent-particle optics (10 atoms, 6×6×6 k-mesh, 26 empty bands): 3.4 min on 4 vCPUs (Intel Xeon)", "time_is_shared_with": ["r²SCAN with independent particles and HSE06's gap, at 589 nm", "r²SCAN with independent particles and HSE06's gap, at long wavelengths"]}, {"method": "r²SCAN with independent particles and HSE06's gap, at 589 nm", "program": "our DFT code", "structure_from": "r²SCAN", "calculation": "an absorption spectrum", "qualified_as": {"refractive index": "a mean over directions; not at the measured wavelength"}, "values": {"refractive index": 1.72}, "vCPU_hours": 0.28, "longest_run": "Our DFT code, r²SCAN single point with independent-particle optics (10 atoms, 6×6×6 k-mesh, 26 empty bands): 3.4 min on 4 vCPUs (Intel Xeon)", "time_is_shared_with": ["r²SCAN with independent particles and HSE06's gap", "r²SCAN with independent particles and HSE06's gap, at long wavelengths"]}, {"method": "r²SCAN with independent particles and HSE06's gap, at long wavelengths", "program": "our DFT code", "structure_from": "r²SCAN", "calculation": "an absorption spectrum", "qualified_as": {"refractive index": "a mean over directions"}, "values": {"refractive index": 1.71}, "vCPU_hours": 0.28, "longest_run": "Our DFT code, r²SCAN single point with independent-particle optics (10 atoms, 6×6×6 k-mesh, 26 empty bands): 3.4 min on 4 vCPUs (Intel Xeon)", "time_is_shared_with": ["r²SCAN with independent particles and HSE06's gap", "r²SCAN with independent particles and HSE06's gap, at 589 nm"]}, {"method": "r²SCAN0", "program": "our DFT code", "structure_from": "r²SCAN0", "calculation": "the dielectric response", "qualified_as": {"refractive index along c": "of the electrons alone, at long wavelengths", "refractive index in the basal plane": "of the electrons alone, at long wavelengths"}, "values": {"static permittivity along c": 10.8, "static permittivity in the basal plane": 8.89, "electronic permittivity along c": 2.91, "electronic permittivity in the basal plane": 2.93, "refractive index along c": 1.71, "refractive index in the basal plane": 1.71}, "minus_measured": {"static permittivity along c": -0.8, "static permittivity in the basal plane": -0.5, "electronic permittivity along c": -0.13, "electronic permittivity in the basal plane": -0.14, "refractive index along c": -0.04, "refractive index in the basal plane": -0.04}, "vCPU_hours": 1.0, "longest_run": "Our DFT code, r²SCAN0 DFPT Γ-point phonons with their ground state (10 atoms, 5×5×5 k-mesh): 2.5 min on 16 vCPUs (Intel Xeon)"}, {"method": "r²SCANh", "program": "our DFT code", "structure_from": "r²SCANh", "calculation": "the dielectric response", "qualified_as": {"refractive index along c": "of the electrons alone, at long wavelengths", "refractive index in the basal plane": "of the electrons alone, at long wavelengths"}, "values": {"static permittivity along c": 11.1, "static permittivity in the basal plane": 9.1, "electronic permittivity along c": 2.98, "electronic permittivity in the basal plane": 3.0, "refractive index along c": 1.73, "refractive index in the basal plane": 1.73}, "minus_measured": {"static permittivity along c": -0.5, "static permittivity in the basal plane": -0.29, "electronic permittivity along c": -0.06, "electronic permittivity in the basal plane": -0.07, "refractive index along c": -0.02, "refractive index in the basal plane": -0.02}, "vCPU_hours": 1.9, "longest_run": "Our DFT code, r²SCANh DFPT Γ-point phonons with their ground state (10 atoms, 100 k-points): 6.9 min on 16 vCPUs (Intel Xeon)"}], "GW and the Bethe–Salpeter equation": [{"method": "r²SCAN with independent particles and G₀W₀'s gap", "program": "our DFT code", "structure_from": "r²SCAN", "calculation": "an absorption spectrum", "qualified_as": {"electronic permittivity": "a mean over directions"}, "values": {"electronic permittivity": 2.75}, "vCPU_hours": 3.1, "longest_run": "Our DFT code, G₀W₀@r²SCAN quasiparticle energies with their ground state (10 atoms, 2×2×2 k-mesh, 1,583 bands, 400 eV screening cutoff): 7.6 min on 16 vCPUs (Intel Xeon)", "time_is_shared_with": ["r²SCAN with independent particles and G₀W₀'s gap, at 589 nm", "r²SCAN with independent particles and G₀W₀'s gap, at long wavelengths"]}, {"method": "r²SCAN with independent particles and G₀W₀'s gap, at 589 nm", "program": "our DFT code", "structure_from": "r²SCAN", "calculation": "an absorption spectrum", "qualified_as": {"refractive index": "a mean over directions; not at the measured wavelength"}, "notes": ["A shift to G₀W₀'s gap, with no excitons to draw the absorption back down, tends to make the index and its dispersion too low, most where the gap is wide."], "values": {"refractive index": 1.67}, "vCPU_hours": 3.1, "longest_run": "Our DFT code, G₀W₀@r²SCAN quasiparticle energies with their ground state (10 atoms, 2×2×2 k-mesh, 1,583 bands, 400 eV screening cutoff): 7.6 min on 16 vCPUs (Intel Xeon)", "time_is_shared_with": ["r²SCAN with independent particles and G₀W₀'s gap", "r²SCAN with independent particles and G₀W₀'s gap, at long wavelengths"]}, {"method": "r²SCAN with independent particles and G₀W₀'s gap, at long wavelengths", "program": "our DFT code", "structure_from": "r²SCAN", "calculation": "an absorption spectrum", "qualified_as": {"refractive index": "a mean over directions"}, "notes": ["A shift to G₀W₀'s gap, with no excitons to draw the absorption back down, tends to make the index and its dispersion too low, most where the gap is wide."], "values": {"refractive index": 1.66}, "vCPU_hours": 3.1, "longest_run": "Our DFT code, G₀W₀@r²SCAN quasiparticle energies with their ground state (10 atoms, 2×2×2 k-mesh, 1,583 bands, 400 eV screening cutoff): 7.6 min on 16 vCPUs (Intel Xeon)", "time_is_shared_with": ["r²SCAN with independent particles and G₀W₀'s gap", "r²SCAN with independent particles and G₀W₀'s gap, at 589 nm"]}]}}